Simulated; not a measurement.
{"formula": "KNiF3", "space_group": "Pm-3m", "property": "sound and Debye temperature", "units": {"Debye temperature": "K"}, "notes": ["The starting structure is a measured one from the Crystallography Open Database, with 5 atoms in the primitive cell.", "Each ground state has the lowest of a few collinear magnetic orders, which needn't be the real crystal's.", "A method without structure_from relaxed the crystal itself. Its time sums all of its runs on this crystal, with any search of magnetic orders. A method with structure_from starts from that ground state, whose runs its time leaves out, and so does one with relaxed_again_from, which then relaxes the crystal by its own method. Runs on elements and free atoms, which many crystals share, are mostly left out too. Machines differ, so like runs' times can differ severalfold. K-points are counted before symmetry."], "measured": [{"quantity": "Debye temperature", "value": 479, "conditions": "from room-temperature elastic constants, on a single crystal", "source": "assessed by Jones, thesis, 1976"}], "calculated": {"hybrid functionals": [{"method": "B3LYP, from the polycrystal's moduli", "program": "dft", "structure_from": "B3LYP", "calculation": "small strains in a hybrid", "magnetic_order_of_its_ground_state": "antiferromagnetic", "notes": ["The DFT code strained the relaxed crystal in B3LYP. Its stresses aren't corrected for its coarse k-mesh, since we make no such correction for a magnetic insulator."], "values": {"Debye temperature": 459}, "minus_measured": {"Debye temperature": -20}, "vCPU_hours": 0.098, "longest_run": "B3LYP relaxation in a fixed cell for the elastic constants (10 atoms, 3×3×3 k-mesh, spin-polarised, 1 step): 9 s on 16 vCPUs (AMD EPYC)"}, {"method": "HSE06+D3, from the polycrystal's moduli", "program": "dft", "structure_from": "HSE06+D3", "calculation": "small strains in HSE06", "magnetic_order_of_its_ground_state": "antiferromagnetic", "notes": ["The DFT code strained the relaxed crystal in HSE06+D3. Its stresses aren't corrected for its coarse k-mesh, since we make no such correction for a magnetic insulator."], "values": {"Debye temperature": 483}, "minus_measured": {"Debye temperature": 4}, "vCPU_hours": 0.18, "longest_run": "HSE06+D3 relaxation in a fixed cell for the elastic constants (10 atoms, 3×3×3 k-mesh, spin-polarised, 1 step): 16 s on 16 vCPUs (Intel Xeon)"}, {"method": "HSE06, from the polycrystal's moduli", "program": "dft", "structure_from": "HSE06", "calculation": "small strains in HSE06", "magnetic_order_of_its_ground_state": "antiferromagnetic", "notes": ["The DFT code strained the relaxed crystal in HSE06. Its stresses aren't corrected for its coarse k-mesh, since we make no such correction for a magnetic insulator."], "values": {"Debye temperature": 468}, "minus_measured": {"Debye temperature": -11}, "vCPU_hours": 0.098, "longest_run": "HSE06 relaxation in a fixed cell for the elastic constants (10 atoms, 3×3×3 k-mesh, spin-polarised, 1 step): 10 s on 16 vCPUs (AMD EPYC)"}, {"method": "HSEsol, from the polycrystal's moduli", "program": "dft", "structure_from": "HSEsol", "calculation": "small strains in a hybrid", "magnetic_order_of_its_ground_state": "antiferromagnetic", "notes": ["The DFT code strained the relaxed crystal in HSEsol. Its stresses aren't corrected for its coarse k-mesh, since we make no such correction for a magnetic insulator."], "values": {"Debye temperature": 486}, "minus_measured": {"Debye temperature": 7}, "vCPU_hours": 0.36, "longest_run": "HSEsol relaxation in a fixed cell for the elastic constants (10 atoms, 3×3×3 k-mesh, spin-polarised, 1 step): 41 s on 16 vCPUs (Intel Xeon)"}, {"method": "PBE0, from the polycrystal's moduli", "program": "dft", "structure_from": "PBE0", "calculation": "small strains in a hybrid", "magnetic_order_of_its_ground_state": "antiferromagnetic", "notes": ["The DFT code strained the relaxed crystal in PBE0. Its stresses aren't corrected for its coarse k-mesh, since we make no such correction for a magnetic insulator."], "values": {"Debye temperature": 469}, "minus_measured": {"Debye temperature": -10}, "vCPU_hours": 0.12, "longest_run": "PBE0 relaxation in a fixed cell for the elastic constants (10 atoms, 3×3×3 k-mesh, spin-polarised, 1 step): 12 s on 16 vCPUs (Intel Xeon)"}, {"method": "r²SCAN0, from the polycrystal's moduli", "program": "dft", "structure_from": "r²SCAN0", "calculation": "small strains in a hybrid", "magnetic_order_of_its_ground_state": "antiferromagnetic", "notes": ["The DFT code strained the relaxed crystal in r²SCAN0. Its stresses aren't corrected for its coarse k-mesh, since we make no such correction for a magnetic insulator."], "values": {"Debye temperature": 496}, "minus_measured": {"Debye temperature": 17}, "vCPU_hours": 0.18, "longest_run": "r²SCAN0 relaxation in a fixed cell for the elastic constants (10 atoms, 3×3×3 k-mesh, spin-polarised, 1 step): 15 s on 16 vCPUs (Intel Xeon)"}, {"method": "r²SCANh, from the polycrystal's moduli", "program": "dft", "structure_from": "r²SCANh", "calculation": "small strains in a hybrid", "magnetic_order_of_its_ground_state": "antiferromagnetic", "notes": ["The DFT code strained the relaxed crystal in r²SCANh. Its stresses aren't corrected for its coarse k-mesh, since we make no such correction for a magnetic insulator."], "values": {"Debye temperature": 489}, "minus_measured": {"Debye temperature": 10}, "vCPU_hours": 0.089, "longest_run": "r²SCANh relaxation in a fixed cell for the elastic constants (10 atoms, 3×3×3 k-mesh, spin-polarised, 1 step): 8 s on 16 vCPUs (AMD EPYC)"}]}}